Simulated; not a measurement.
{"formula": "MoSi2", "space_group": "I4/mmm", "property": "formation and cohesive energy", "units": {"formation energy": "eV per atom", "cohesive energy": "eV per atom"}, "notes": ["A measured enthalpy of formation is usually for about 298 K, and from the elements in their standard states. It includes zero-point motion and the heat that the compound and its elements take up from 0 K, which a calculated formation energy leaves out.", "The measured volume is a single paper's, mostly at room temperature, and other papers' can differ from it by 1 or 2%.", "The starting structure is a measured one from the Crystallography Open Database, with 3 atoms in the primitive cell.", "A method without structure_from relaxed the crystal itself. Its time sums all of its runs on this crystal, with any search of magnetic orders. A method with structure_from starts from that ground state, whose runs its time leaves out, and so does one with relaxed_again_from, which then relaxes the crystal by its own method. Runs on elements and free atoms, which many crystals share, are mostly left out too. Machines differ, so like runs' times can differ severalfold. K-points are counted before symmetry."], "measured": [{"quantity": "enthalpy of formation", "value": -0.474, "conditions": "give or take 0.016, at 298 K, by combustion calorimetry, taken here to be of the form with space group I4/mmm", "source": "quoted by Czerny et al., Advanced Engineering Materials, 2024"}, {"quantity": "cohesive energy", "value": 5.86, "conditions": "as an enthalpy, which we made from the first enthalpy of formation above and the elements' measured enthalpies of atomisation at 298 K", "source": "for the elements, McBride et al., NASA Glenn Coefficients for Calculating Thermodynamic Properties of Individual Species, 2002; Cox et al., CODATA Key Values for Thermodynamics, 1989", "remark": "Vibrations, and the free atoms' spin–orbit coupling, usually put such a value below the cohesive energy that is calculated without them, most of all with light or with heavy elements."}], "calculated": {"learned potentials": [{"method": "MACE-MPA-0 (a learned potential that was trained on PBE), at its own relaxed structure and not DFT's", "program": "UPET 0.3.1; MACE 0.3.16; ASE 3.30", "values": {"formation energy": -0.507}, "minus_measured": {"formation energy": -0.033}, "vCPU_hours": 0.29, "longest_run": "The learned potentials MACE-MPA-0, PET-MAD, PET-OMat and PET-OMATPES, relaxation in each (12 atoms): 44 s on 4 vCPUs (Intel Xeon)", "time_is_shared_with": ["PET-MAD", "PET-OMATPES", "PET-OMat"]}, {"method": "PET-MAD (a learned potential that was trained on r²SCAN), at its own relaxed structure and not DFT's", "program": "UPET 0.3.1; MACE 0.3.16; ASE 3.30", "values": {"formation energy": -0.466}, "minus_measured": {"formation energy": 0.008}, "vCPU_hours": 0.29, "longest_run": "The learned potentials MACE-MPA-0, PET-MAD, PET-OMat and PET-OMATPES, relaxation in each (12 atoms): 44 s on 4 vCPUs (Intel Xeon)", "time_is_shared_with": ["PET-OMATPES", "PET-OMat", "MACE-MPA-0"]}, {"method": "PET-OMat (a learned potential that was trained on PBE), at its own relaxed structure and not DFT's", "program": "UPET 0.3.1; MACE 0.3.16; ASE 3.30", "values": {"formation energy": -0.489}, "minus_measured": {"formation energy": -0.015}, "vCPU_hours": 0.29, "longest_run": "The learned potentials MACE-MPA-0, PET-MAD, PET-OMat and PET-OMATPES, relaxation in each (12 atoms): 44 s on 4 vCPUs (Intel Xeon)", "time_is_shared_with": ["PET-MAD", "PET-OMATPES", "MACE-MPA-0"]}, {"method": "PET-OMATPES (a learned potential that was trained on r²SCAN), at its own relaxed structure and not DFT's", "program": "UPET 0.3.1; MACE 0.3.16; ASE 3.30", "values": {"formation energy": -0.457}, "minus_measured": {"formation energy": 0.017}, "vCPU_hours": 0.29, "longest_run": "The learned potentials MACE-MPA-0, PET-MAD, PET-OMat and PET-OMATPES, relaxation in each (12 atoms): 44 s on 4 vCPUs (Intel Xeon)", "time_is_shared_with": ["PET-MAD", "PET-OMat", "MACE-MPA-0"]}], "the local density approximation": [{"method": "LDA", "program": "our DFT code", "notes": ["Its PAW files were made for PBE, and in tests two programs' LDA formation energies typically differed by 0.01 eV per atom, and by 0.02 in oxides."], "values": {"formation energy": -0.591}, "minus_measured": {"formation energy": -0.117}, "volume_above_measured_percent": -2.7, "vCPU_hours": 0.028, "longest_run": "Our DFT code, LDA relaxation (3 atoms, 5,400 k-points, 5 steps): 12 s on 4 vCPUs (AMD EPYC)"}], "GGAs": [{"method": "AM05", "program": "VASP 6.6.1", "values": {"formation energy": -0.661}, "minus_measured": {"formation energy": -0.187}, "volume_above_measured_percent": -1.8}, {"method": "BLYP", "program": "our DFT code", "values": {"formation energy": -0.125}, "minus_measured": {"formation energy": 0.349}, "volume_above_measured_percent": 6.2, "vCPU_hours": 0.03, "longest_run": "Our DFT code, BLYP relaxation (3 atoms, 4,800 k-points, 5 steps): 12 s on 4 vCPUs (AMD EPYC)"}, {"method": "PBE", "program": "VASP 6.6.1", "values": {"formation energy": -0.494}, "minus_measured": {"formation energy": -0.02}, "volume_above_measured_percent": 1.2}, {"method": "PBE", "program": "our DFT code", "values": {"formation energy": -0.495}, "minus_measured": {"formation energy": -0.021}, "volume_above_measured_percent": 1.2, "vCPU_hours": 0.042, "longest_run": "Our DFT code, PBE relaxation (3 atoms, 5,400 k-points, 5 steps): 23 s on 4 vCPUs (AMD EPYC)"}, {"method": "PBEsol", "program": "our DFT code", "values": {"formation energy": -0.604}, "minus_measured": {"formation energy": -0.13}, "volume_above_measured_percent": -1.1, "vCPU_hours": 0.028, "longest_run": "Our DFT code, PBEsol relaxation (3 atoms, 5,400 k-points, 5 steps): 12 s on 4 vCPUs (AMD EPYC)"}, {"method": "PBEsol", "program": "VASP 6.6.1", "values": {"formation energy": -0.604}, "minus_measured": {"formation energy": -0.13}, "volume_above_measured_percent": -1.0}, {"method": "revPBE", "program": "our DFT code", "values": {"formation energy": -0.472}, "minus_measured": {"formation energy": 0.002}, "volume_above_measured_percent": 2.2, "vCPU_hours": 0.029, "longest_run": "Our DFT code, revPBE relaxation (3 atoms, 5,400 k-points, 5 steps): 12 s on 4 vCPUs (AMD EPYC)"}, {"method": "RPBE", "program": "our DFT code", "values": {"formation energy": -0.462}, "minus_measured": {"formation energy": 0.012}, "volume_above_measured_percent": 2.5, "vCPU_hours": 0.032, "longest_run": "Our DFT code, RPBE relaxation (3 atoms, 5,400 k-points, 5 steps): 12 s on 4 vCPUs (AMD EPYC)"}], "GGAs with dispersion forces": [{"method": "BEEF-vdW", "program": "VASP 6.6.1", "values": {"formation energy": -0.475}, "minus_measured": {"formation energy": -0.001}, "volume_above_measured_percent": 0.8}, {"method": "optB86b-vdW", "program": "VASP 6.6.1", "values": {"formation energy": -0.473}, "minus_measured": {"formation energy": 0.001}, "volume_above_measured_percent": 0.8}, {"method": "optB88-vdW", "program": "VASP 6.6.1", "values": {"formation energy": -0.337}, "minus_measured": {"formation energy": 0.137}, "volume_above_measured_percent": 2.6}, {"method": "PBE+D3", "program": "our DFT code", "values": {"formation energy": -0.627}, "minus_measured": {"formation energy": -0.153}, "volume_above_measured_percent": -2.2, "vCPU_hours": 0.048, "longest_run": "Our DFT code, PBE+D3 relaxation (3 atoms, 5,400 k-points, 5 steps): 23 s on 4 vCPUs (AMD EPYC)"}, {"method": "rev-vdW-DF2", "program": "VASP 6.6.1", "values": {"formation energy": -0.468}, "minus_measured": {"formation energy": 0.006}, "volume_above_measured_percent": 0.9}, {"method": "revPBE+D3", "program": "our DFT code", "values": {"formation energy": -0.736}, "minus_measured": {"formation energy": -0.262}, "volume_above_measured_percent": -4.3, "vCPU_hours": 0.03, "longest_run": "Our DFT code, revPBE+D3 relaxation (3 atoms, 5,400 k-points, 5 steps): 12 s on 4 vCPUs (AMD EPYC)"}, {"method": "rVV10", "program": "VASP 6.6.1", "values": {"formation energy": -0.344}, "minus_measured": {"formation energy": 0.13}, "volume_above_measured_percent": 2.7}, {"method": "vdW-DF-cx", "program": "VASP 6.6.1", "values": {"formation energy": -0.54}, "minus_measured": {"formation energy": -0.066}, "volume_above_measured_percent": 0.0}, {"method": "vdW-DF2", "program": "VASP 6.6.1", "values": {"formation energy": -0.036}, "minus_measured": {"formation energy": 0.438}, "volume_above_measured_percent": 7.6}, {"method": "vdW-DF3-opt2", "program": "VASP 6.6.1", "values": {"formation energy": -0.479}, "minus_measured": {"formation energy": -0.005}, "volume_above_measured_percent": 0.7}, {"method": "BEEF-vdW, with its ensemble's spread", "program": "VASP 6.6.1", "relaxed_again_from": "r²SCAN", "uncertainty_of_the_calculation": {"formation energy": 0.27}, "values": {"formation energy": -0.475}, "minus_measured": {"formation energy": -0.001}}], "meta-GGAs": [{"method": "LAK", "program": "VASP 6.6.1", "values": {"formation energy": -0.389}, "minus_measured": {"formation energy": 0.085}, "volume_above_measured_percent": 0.8}, {"method": "MS2", "program": "VASP 6.6.1", "values": {"formation energy": -0.369}, "minus_measured": {"formation energy": 0.105}, "volume_above_measured_percent": -0.6}, {"method": "OFR2", "program": "VASP 6.6.1", "notes": ["In our tests this functional took one or more elements, which it isn't run on, to energies that seem too low by over 0.1 eV per atom. A compound could do the same."], "values": {"formation energy": -0.454}, "minus_measured": {"formation energy": 0.02}, "volume_above_measured_percent": -0.8}, {"method": "revTPSS", "program": "VASP 6.6.1", "notes": ["In our tests this functional took one or more elements, which it isn't run on, to energies that seem too low by over 0.1 eV per atom. A compound could do the same."], "values": {"formation energy": -0.657}, "minus_measured": {"formation energy": -0.183}, "volume_above_measured_percent": -1.2}, {"method": "r²SCAN", "program": "our DFT code", "values": {"formation energy": -0.471, "cohesive energy": 5.46}, "minus_measured": {"formation energy": 0.003, "cohesive energy": -0.4}, "volume_above_measured_percent": -0.4, "vCPU_hours": 0.072, "longest_run": "Our DFT code, r²SCAN relaxation (3 atoms, 5,400 k-points, 5 steps): 11 s on 16 vCPUs (AMD EPYC)"}, {"method": "r²SCAN", "program": "VASP 6.6.1", "values": {"formation energy": -0.465, "cohesive energy": 5.45}, "minus_measured": {"formation energy": 0.009, "cohesive energy": -0.41}, "volume_above_measured_percent": -0.4}, {"method": "r²SCAN", "program": "ABINIT 10.8.3", "values": {"formation energy": -0.466}, "minus_measured": {"formation energy": 0.008}, "volume_above_measured_percent": -0.3}, {"method": "r²SCAN+D3", "program": "our DFT code", "values": {"formation energy": -0.536}, "minus_measured": {"formation energy": -0.062}, "volume_above_measured_percent": -1.9, "vCPU_hours": 0.07, "longest_run": "Our DFT code, r²SCAN+D3 relaxation (3 atoms, 5,400 k-points, 5 steps): 9 s on 16 vCPUs (AMD EPYC)"}, {"method": "r²SCAN+D4", "program": "our DFT code", "values": {"formation energy": -0.519}, "minus_measured": {"formation energy": -0.045}, "volume_above_measured_percent": -1.3, "vCPU_hours": 0.062, "longest_run": "Our DFT code, r²SCAN+D4 relaxation (3 atoms, 972 k-points, 6 steps): 8 s on 4 vCPUs (AMD EPYC)"}, {"method": "r²SCAN+rVV10", "program": "our DFT code", "values": {"formation energy": -0.497, "cohesive energy": 5.71}, "minus_measured": {"formation energy": -0.023, "cohesive energy": -0.15}, "volume_above_measured_percent": -0.9, "vCPU_hours": 0.12, "longest_run": "Our DFT code, r²SCAN+rVV10 relaxation (3 atoms, 5,400 k-points, 5 steps): 18 s on 16 vCPUs (AMD EPYC)"}, {"method": "r²SCAN-L", "program": "VASP 6.6.1", "notes": ["In our tests this functional took one or more elements, which it isn't run on, to energies that seem too low by over 0.1 eV per atom. A compound could do the same."], "values": {"formation energy": -0.351}, "minus_measured": {"formation energy": 0.123}, "volume_above_measured_percent": 0.3}, {"method": "SCAN", "program": "VASP 6.6.1", "values": {"formation energy": -0.457}, "minus_measured": {"formation energy": 0.017}, "volume_above_measured_percent": -0.9}], "hybrid functionals": [{"method": "B3LYP", "program": "our DFT code", "values": {"formation energy": -0.215}, "minus_measured": {"formation energy": 0.259}, "volume_above_measured_percent": 2.5, "vCPU_hours": 54, "longest_run": "Our DFT code, B3LYP single point (3 atoms, 512 k-points, spin-polarised): 2.6 h on 16 vCPUs (Intel Xeon)"}, {"method": "HSE06", "program": "our DFT code", "values": {"formation energy": -0.553}, "minus_measured": {"formation energy": -0.079}, "volume_above_measured_percent": -1.4, "vCPU_hours": 6.3, "longest_run": "Our DFT code, HSE06 relaxation (3 atoms, 512 k-points, 5 steps): 18 min on 16 vCPUs (AMD EPYC)"}, {"method": "HSE06", "program": "VASP 6.6.1", "values": {"formation energy": -0.549}, "minus_measured": {"formation energy": -0.075}, "volume_above_measured_percent": -1.5}, {"method": "HSE06+D3", "program": "our DFT code", "values": {"formation energy": -0.713}, "minus_measured": {"formation energy": -0.239}, "volume_above_measured_percent": -5.2, "vCPU_hours": 0.64, "longest_run": "Our DFT code, HSE06+D3 relaxation (3 atoms, 576 k-points, 5 steps): 53 s on 16 vCPUs (AMD EPYC)"}, {"method": "HSEsol", "program": "our DFT code", "values": {"formation energy": -0.615}, "minus_measured": {"formation energy": -0.141}, "volume_above_measured_percent": -2.7, "vCPU_hours": 9.1, "longest_run": "Our DFT code, HSEsol relaxation (3 atoms, 512 k-points, 5 steps): 12 min on 16 vCPUs (Intel Xeon)"}, {"method": "PBE0", "program": "our DFT code", "values": {"formation energy": -0.572}, "minus_measured": {"formation energy": -0.098}, "volume_above_measured_percent": -1.5, "vCPU_hours": 85, "longest_run": "Our DFT code, PBE0 single point (3 atoms, 512 k-points, spin-polarised): 4.3 h on 16 vCPUs (Intel Xeon)"}, {"method": "r²SCAN0", "program": "our DFT code", "values": {"formation energy": -0.583}, "minus_measured": {"formation energy": -0.109}, "volume_above_measured_percent": -2.4, "vCPU_hours": 18, "longest_run": "Our DFT code, r²SCAN0 relaxation (3 atoms, 512 k-points, 5 steps): 25 min on 16 vCPUs (AMD EPYC)"}, {"method": "r²SCANh", "program": "our DFT code", "values": {"formation energy": -0.517}, "minus_measured": {"formation energy": -0.043}, "volume_above_measured_percent": -1.3, "vCPU_hours": 12, "longest_run": "Our DFT code, r²SCANh single point (3 atoms, 512 k-points, spin-polarised): 16 min on 16 vCPUs (Intel Xeon)"}], "the RPA": [{"method": "RPA", "program": "VASP 6.6.1", "structure_from": "r²SCAN", "uncertainty_of_the_calculation": {"formation energy": 0.03, "cohesive energy": 0.06}, "notes": ["The RPA's orbitals, r²SCAN's and not PBEsol's, were chosen here partly because they matched measured energies and volumes slightly better, in tests that may have included this crystal."], "values": {"formation energy": -0.44, "cohesive energy": 5.53}, "minus_measured": {"formation energy": 0.03, "cohesive energy": -0.33}}]}, "without_a_value": [{"methods": ["PBE+U in our DFT code"], "why": "Our set-up doesn't run it: PBE+U's Hubbard U and elements' energies were fitted to oxides, and don't hold in an alloy."}, {"methods": ["AFQMC on cohesion, on r²SCAN in our DFT code"], "why": "Our set-up doesn't run it: As it's set up here, AFQMC walks closed shells at one k-point, so it takes only an insulator without moments, and this crystal isn't one."}, {"methods": ["diffusion Monte Carlo on cohesion, on r²SCAN in our DFT code"], "why": "Our set-up doesn't run it: As it's set up here, diffusion Monte Carlo takes only an insulator without moments, and this crystal isn't one."}]}